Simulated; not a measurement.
{"formula": "MgTiO3", "space_group": "R-3", "property": "cell", "units": {"volume": "Å³ per atom", "a": "Å", "c": "Å"}, "notes": ["The measured volume is a single paper's, mostly at room temperature, and other papers' can differ from it by 1 or 2%.", "A calculated cell leaves out zero-point and thermal expansion, unless its method names them.", "The starting structure is a measured one from the Crystallography Open Database, with 10 atoms in the primitive cell.", "A method without structure_from relaxed the crystal itself. Its time sums all of its runs on this crystal, with any search of magnetic orders. A method with structure_from starts from that ground state, whose runs its time leaves out, and so does one with relaxed_again_from, which then relaxes the crystal by its own method. Runs on elements and free atoms, which many crystals share, are mostly left out too. Machines differ, so like runs' times can differ severalfold. K-points are counted before symmetry."], "measured": [{"quantity": "volume", "value": 10.25, "conditions": "at an unlisted temperature", "source": "Yamanaka, American Mineralogist, 2005; COD 9003758"}, {"quantity": "a", "value": 5.054, "conditions": "at an unlisted temperature", "source": "Yamanaka, American Mineralogist, 2005; COD 9003758"}, {"quantity": "c", "value": 13.898, "conditions": "at an unlisted temperature", "source": "Yamanaka, American Mineralogist, 2005; COD 9003758"}], "calculated": {"learned potentials": [{"method": "MACE-MPA-0 (a learned potential that was trained on PBE), at its own relaxed structure and not DFT's", "program": "UPET 0.3.1; MACE 0.3.16; ASE 3.30", "calculation": "a look by learned potentials", "values": {"volume": 10.64}, "minus_measured": {"volume": 0.39}, "vCPU_hours": 0.54, "longest_run": "The learned potentials MACE-MPA-0, PET-MAD, PET-OMat and PET-OMATPES, relaxation in each (56 atoms): 56 s on 4 vCPUs (AMD EPYC)", "time_is_shared_with": ["PET-MAD", "PET-OMATPES", "PET-OMat"]}, {"method": "PET-MAD (a learned potential that was trained on r²SCAN), at its own relaxed structure and not DFT's", "program": "UPET 0.3.1; MACE 0.3.16; ASE 3.30", "calculation": "a look by learned potentials", "values": {"volume": 10.22}, "minus_measured": {"volume": -0.03}, "vCPU_hours": 0.54, "longest_run": "The learned potentials MACE-MPA-0, PET-MAD, PET-OMat and PET-OMATPES, relaxation in each (56 atoms): 56 s on 4 vCPUs (AMD EPYC)", "time_is_shared_with": ["PET-OMATPES", "PET-OMat", "MACE-MPA-0"]}, {"method": "PET-OMat (a learned potential that was trained on PBE), at its own relaxed structure and not DFT's", "program": "UPET 0.3.1; MACE 0.3.16; ASE 3.30", "calculation": "a look by learned potentials", "values": {"volume": 10.55}, "minus_measured": {"volume": 0.3}, "vCPU_hours": 0.54, "longest_run": "The learned potentials MACE-MPA-0, PET-MAD, PET-OMat and PET-OMATPES, relaxation in each (56 atoms): 56 s on 4 vCPUs (AMD EPYC)", "time_is_shared_with": ["PET-MAD", "PET-OMATPES", "MACE-MPA-0"]}, {"method": "PET-OMATPES (a learned potential that was trained on r²SCAN), at its own relaxed structure and not DFT's", "program": "UPET 0.3.1; MACE 0.3.16; ASE 3.30", "calculation": "a look by learned potentials", "values": {"volume": 10.24}, "minus_measured": {"volume": -0.01}, "vCPU_hours": 0.54, "longest_run": "The learned potentials MACE-MPA-0, PET-MAD, PET-OMat and PET-OMATPES, relaxation in each (56 atoms): 56 s on 4 vCPUs (AMD EPYC)", "time_is_shared_with": ["PET-MAD", "PET-OMat", "MACE-MPA-0"]}], "the local density approximation": [{"method": "LDA", "program": "our DFT code", "values": {"volume": 9.88, "a": 5, "c": 13.686}, "minus_measured": {"volume": -0.37, "a": -0.054, "c": -0.212}, "volume_above_measured_percent": -3.6, "vCPU_hours": 0.047, "longest_run": "Our DFT code, LDA relaxation (10 atoms, 98 k-points, 7 steps): 16 s on 4 vCPUs (Intel Xeon)"}], "GGAs": [{"method": "AM05", "program": "VASP 6.6.1", "values": {"volume": 10.25, "a": 5.055, "c": 13.897}, "minus_measured": {"volume": 0.0, "a": 0.001, "c": -0.001}, "volume_above_measured_percent": 0.0}, {"method": "BLYP", "program": "our DFT code", "values": {"volume": 10.75, "a": 5.128, "c": 14.165}, "minus_measured": {"volume": 0.5, "a": 0.074, "c": 0.267}, "volume_above_measured_percent": 4.9, "vCPU_hours": 0.04, "longest_run": "Our DFT code, BLYP relaxation (10 atoms, 98 k-points, 10 steps): 12 s on 4 vCPUs (Intel Xeon)"}, {"method": "PBE", "program": "VASP 6.6.1", "values": {"volume": 10.52, "a": 5.096, "c": 14.036}, "minus_measured": {"volume": 0.27, "a": 0.042, "c": 0.138}, "volume_above_measured_percent": 2.7}, {"method": "PBE", "program": "our DFT code", "values": {"volume": 10.52, "a": 5.097, "c": 14.033}, "minus_measured": {"volume": 0.27, "a": 0.043, "c": 0.135}, "volume_above_measured_percent": 2.7, "vCPU_hours": 0.06, "longest_run": "Our DFT code, PBE single point (10 atoms, 98 k-points, spin-polarised): 13 s on 4 vCPUs (Intel Xeon)"}, {"method": "PBEsol", "program": "our DFT code", "values": {"volume": 10.2, "a": 5.05, "c": 13.859}, "minus_measured": {"volume": -0.05, "a": -0.004, "c": -0.039}, "volume_above_measured_percent": -0.4, "vCPU_hours": 0.049, "longest_run": "Our DFT code, PBEsol relaxation (10 atoms, 98 k-points, 6 steps): 20 s on 4 vCPUs (Intel Xeon)"}, {"method": "PBEsol", "program": "VASP 6.6.1", "values": {"volume": 10.21, "a": 5.051, "c": 13.863}, "minus_measured": {"volume": -0.04, "a": -0.003, "c": -0.035}, "volume_above_measured_percent": -0.4}, {"method": "revPBE", "program": "our DFT code", "values": {"volume": 10.75, "a": 5.129, "c": 14.16}, "minus_measured": {"volume": 0.5, "a": 0.075, "c": 0.262}, "volume_above_measured_percent": 4.9, "vCPU_hours": 0.036, "longest_run": "Our DFT code, revPBE single point (10 atoms, 98 k-points, spin-polarised): 10 s on 4 vCPUs (Intel Xeon)"}, {"method": "RPBE", "program": "our DFT code", "values": {"volume": 10.83, "a": 5.139, "c": 14.202}, "minus_measured": {"volume": 0.58, "a": 0.085, "c": 0.304}, "volume_above_measured_percent": 5.7, "vCPU_hours": 0.037, "longest_run": "Our DFT code, RPBE relaxation (10 atoms, 98 k-points, 10 steps): 12 s on 4 vCPUs (Intel Xeon)"}, {"method": "PBEsol, at 300 K with vibrations, on the crystal relaxed again in that", "program": "Our DFT code; the learned potential PET-OMAD; the learned potential PET-MAD; the learned potential PET-OMat", "relaxed_again_from": "r²SCAN", "calculation": "quasi-harmonic phonons", "notes": ["Learned potentials only chose its wavevectors and screened its stability."], "values": {"volume": 10.34}, "details": {"volume": "and 10.20 without them"}, "minus_measured": {"volume": 0.09}, "vCPU_hours": 0.73, "longest_run": "Our DFT code, PBEsol single point (20 atoms, 60 k-points): 24 s on 4 vCPUs (Intel Xeon)"}], "GGAs with dispersion forces": [{"method": "BEEF-vdW", "program": "VASP 6.6.1", "values": {"volume": 10.63, "a": 5.112, "c": 14.09}, "minus_measured": {"volume": 0.38, "a": 0.058, "c": 0.192}, "volume_above_measured_percent": 3.7}, {"method": "optB86b-vdW", "program": "VASP 6.6.1", "values": {"volume": 10.32, "a": 5.069, "c": 13.915}, "minus_measured": {"volume": 0.07, "a": 0.015, "c": 0.017}, "volume_above_measured_percent": 0.7}, {"method": "optB88-vdW", "program": "VASP 6.6.1", "values": {"volume": 10.38, "a": 5.077, "c": 13.947}, "minus_measured": {"volume": 0.13, "a": 0.023, "c": 0.049}, "volume_above_measured_percent": 1.3}, {"method": "PBE+D3", "program": "our DFT code", "values": {"volume": 10.27, "a": 5.062, "c": 13.88}, "minus_measured": {"volume": 0.02, "a": 0.008, "c": -0.018}, "volume_above_measured_percent": 0.2, "vCPU_hours": 0.057, "longest_run": "Our DFT code, PBE+D3 relaxation (10 atoms, 98 k-points, 6 steps): 22 s on 4 vCPUs (Intel Xeon)"}, {"method": "rev-vdW-DF2", "program": "VASP 6.6.1", "values": {"volume": 10.34, "a": 5.072, "c": 13.929}, "minus_measured": {"volume": 0.09, "a": 0.018, "c": 0.031}, "volume_above_measured_percent": 0.9}, {"method": "revPBE+D3", "program": "our DFT code", "values": {"volume": 10.24, "a": 5.06, "c": 13.854}, "minus_measured": {"volume": -0.01, "a": 0.006, "c": -0.044}, "volume_above_measured_percent": -0.1, "vCPU_hours": 0.036, "longest_run": "Our DFT code, revPBE+D3 single point (10 atoms, 98 k-points, spin-polarised): 11 s on 4 vCPUs (Intel Xeon)"}, {"method": "rVV10", "program": "VASP 6.6.1", "values": {"volume": 10.56, "a": 5.106, "c": 14.026}, "minus_measured": {"volume": 0.31, "a": 0.052, "c": 0.128}, "volume_above_measured_percent": 3.0}, {"method": "vdW-DF-cx", "program": "VASP 6.6.1", "values": {"volume": 10.28, "a": 5.063, "c": 13.893}, "minus_measured": {"volume": 0.03, "a": 0.009, "c": -0.005}, "volume_above_measured_percent": 0.3}, {"method": "vdW-DF2", "program": "VASP 6.6.1", "values": {"volume": 10.87, "a": 5.15, "c": 14.199}, "minus_measured": {"volume": 0.62, "a": 0.096, "c": 0.301}, "volume_above_measured_percent": 6.1}, {"method": "vdW-DF3-opt2", "program": "VASP 6.6.1", "values": {"volume": 10.29, "a": 5.064, "c": 13.903}, "minus_measured": {"volume": 0.04, "a": 0.01, "c": 0.005}, "volume_above_measured_percent": 0.4}], "meta-GGAs": [{"method": "LAK", "program": "VASP 6.6.1", "values": {"volume": 10.35, "a": 5.074, "c": 13.923}, "minus_measured": {"volume": 0.1, "a": 0.02, "c": 0.025}, "volume_above_measured_percent": 1.0}, {"method": "MS2", "program": "VASP 6.6.1", "values": {"volume": 10.2, "a": 5.051, "c": 13.846}, "minus_measured": {"volume": -0.05, "a": -0.003, "c": -0.052}, "volume_above_measured_percent": -0.5}, {"method": "revTPSS", "program": "VASP 6.6.1", "values": {"volume": 10.33, "a": 5.074, "c": 13.904}, "minus_measured": {"volume": 0.08, "a": 0.02, "c": 0.006}, "volume_above_measured_percent": 0.8}, {"method": "r²SCAN", "program": "our DFT code", "values": {"volume": 10.23, "a": 5.054, "c": 13.879}, "minus_measured": {"volume": -0.02, "a": 0.0, "c": -0.019}, "volume_above_measured_percent": -0.1, "vCPU_hours": 0.06, "longest_run": "Our DFT code, r²SCAN single point (10 atoms, 98 k-points, spin-polarised): 23 s on 4 vCPUs (Intel Xeon)"}, {"method": "r²SCAN", "program": "VASP 6.6.1", "values": {"volume": 10.2, "a": 5.049, "c": 13.859}, "minus_measured": {"volume": -0.05, "a": -0.005, "c": -0.039}, "volume_above_measured_percent": -0.5}, {"method": "r²SCAN", "program": "ABINIT 10.8.3", "values": {"volume": 10.28, "a": 5.062, "c": 13.903}, "minus_measured": {"volume": 0.03, "a": 0.008, "c": 0.005}, "volume_above_measured_percent": 0.3}, {"method": "r²SCAN+D3", "program": "our DFT code", "values": {"volume": 10.12, "a": 5.038, "c": 13.812}, "minus_measured": {"volume": -0.13, "a": -0.016, "c": -0.086}, "volume_above_measured_percent": -1.2, "vCPU_hours": 0.077, "longest_run": "Our DFT code, r²SCAN+D3 single point (10 atoms, 98 k-points, spin-polarised): 35 s on 4 vCPUs (Intel Xeon)"}, {"method": "r²SCAN+D4", "program": "our DFT code", "values": {"volume": 10.16, "a": 5.043, "c": 13.835}, "minus_measured": {"volume": -0.09, "a": -0.011, "c": -0.063}, "volume_above_measured_percent": -0.9, "vCPU_hours": 0.08, "longest_run": "Our DFT code, r²SCAN+D4 single point (10 atoms, 98 k-points, spin-polarised): 34 s on 4 vCPUs (Intel Xeon)"}, {"method": "r²SCAN+rVV10", "program": "our DFT code", "values": {"volume": 10.16, "a": 5.044, "c": 13.831}, "minus_measured": {"volume": -0.09, "a": -0.01, "c": -0.067}, "volume_above_measured_percent": -0.9, "vCPU_hours": 0.078, "longest_run": "Our DFT code, r²SCAN+rVV10 single point (10 atoms, 98 k-points, spin-polarised): 26 s on 4 vCPUs (Intel Xeon)"}, {"method": "SCAN", "program": "VASP 6.6.1", "values": {"volume": 10.14, "a": 5.04, "c": 13.829}, "minus_measured": {"volume": -0.11, "a": -0.014, "c": -0.069}, "volume_above_measured_percent": -1.1}, {"method": "r²SCAN, at 300 K with vibrations", "program": "Our DFT code; the learned potential PET-OMAD; the learned potential PET-MAD; the learned potential PET-OMat", "structure_from": "r²SCAN", "calculation": "quasi-harmonic phonons", "notes": ["Learned potentials only chose its wavevectors and screened its stability."], "values": {"volume": 10.36}, "details": {"volume": "and 10.23 without them"}, "minus_measured": {"volume": 0.11}, "vCPU_hours": 2.0, "longest_run": "Our DFT code, r²SCAN single point (20 atoms, 60 k-points): 85 s on 4 vCPUs (Intel Xeon)"}], "hybrid functionals": [{"method": "B3LYP", "program": "our DFT code", "values": {"volume": 10.4, "a": 5.074, "c": 13.994}, "minus_measured": {"volume": 0.15, "a": 0.02, "c": 0.096}, "volume_above_measured_percent": 1.5, "vCPU_hours": 0.25, "longest_run": "Our DFT code, B3LYP relaxation (10 atoms, 3×3×3 k-mesh, 6 steps): 26 s on 16 vCPUs (Intel Xeon)"}, {"method": "HSE06", "program": "our DFT code", "values": {"volume": 10.18, "a": 5.043, "c": 13.871}, "minus_measured": {"volume": -0.07, "a": -0.011, "c": -0.027}, "volume_above_measured_percent": -0.6, "vCPU_hours": 1.0, "longest_run": "Our DFT code, HSE06 relaxation (10 atoms, 3×3×3 k-mesh, 6 steps): 2.2 min on 16 vCPUs (Intel Xeon)"}, {"method": "HSE06", "program": "VASP 6.6.1", "values": {"volume": 10.18, "a": 5.041, "c": 13.876}, "minus_measured": {"volume": -0.07, "a": -0.013, "c": -0.022}, "volume_above_measured_percent": -0.7}, {"method": "HSE06+D3", "program": "our DFT code", "values": {"volume": 9.91, "a": 5.004, "c": 13.707}, "minus_measured": {"volume": -0.34, "a": -0.05, "c": -0.191}, "volume_above_measured_percent": -3.3, "vCPU_hours": 0.51, "longest_run": "Our DFT code, HSE06+D3 relaxation (10 atoms, 3×3×3 k-mesh, 6 steps): 52 s on 16 vCPUs (Intel Xeon)"}, {"method": "HSEsol", "program": "our DFT code", "values": {"volume": 9.97, "a": 5.012, "c": 13.755}, "minus_measured": {"volume": -0.28, "a": -0.042, "c": -0.143}, "volume_above_measured_percent": -2.7, "vCPU_hours": 0.75, "longest_run": "Our DFT code, HSEsol single point with band energies (10 atoms, 4×4×4 k-mesh, bands at 3 k-points): 2.0 min on 16 vCPUs (Intel Xeon)"}, {"method": "PBE0", "program": "our DFT code", "values": {"volume": 10.18, "a": 5.043, "c": 13.87}, "minus_measured": {"volume": -0.07, "a": -0.011, "c": -0.028}, "volume_above_measured_percent": -0.7, "vCPU_hours": 0.43, "longest_run": "Our DFT code, PBE0 relaxation (10 atoms, 3×3×3 k-mesh, 6 steps): 65 s on 16 vCPUs (Intel Xeon)"}, {"method": "r²SCAN0", "program": "our DFT code", "values": {"volume": 10.03, "a": 5.021, "c": 13.786}, "minus_measured": {"volume": -0.22, "a": -0.033, "c": -0.112}, "volume_above_measured_percent": -2.1, "vCPU_hours": 1.0, "longest_run": "Our DFT code, r²SCAN0 relaxation (10 atoms, 3×3×3 k-mesh, 6 steps): 2.3 min on 16 vCPUs (Intel Xeon)"}, {"method": "r²SCANh", "program": "our DFT code", "values": {"volume": 10.15, "a": 5.04, "c": 13.843}, "minus_measured": {"volume": -0.1, "a": -0.014, "c": -0.055}, "volume_above_measured_percent": -1.0, "vCPU_hours": 0.55, "longest_run": "Our DFT code, r²SCANh single point with band energies (10 atoms, 4×4×4 k-mesh, bands at 4 k-points): 93 s on 16 vCPUs (Intel Xeon)"}], "quantum Monte Carlo and coupled clusters": [{"method": "AFQMC", "program": "Our DFT code; VASP 6.6.1", "structure_from": "r²SCAN", "calculation": "AFQMC on the volume", "qualified_as": {"volume": "in a supercell of 10 atoms, carried to the infinite crystal by the RPA"}, "uncertainty_of_the_calculation": {"volume": 0.11}, "notes": ["Our DFT code calculated the energy by auxiliary-field quantum Monte Carlo (AFQMC) at 9.26, 10.23 and 11.31 Å³ per atom, in a supercell of 10 atoms at one k-point, with a basis made from PBEsol's orbitals. VASP carried it to the infinite crystal by the random-phase approximation (RPA) on Hartree–Fock orbitals. The cell's shape changes as it does under a slight pressure in r²SCAN. At each volume, r²SCAN relaxed the atoms."], "values": {"volume": 10.24}, "minus_measured": {"volume": -0.01}}]}, "without_a_value": [{"methods": ["r²SCAN-L in VASP"], "why": "Our set-up doesn't run it."}, {"methods": ["OFR2 in VASP"], "why": "Our set-up doesn't run it."}]}